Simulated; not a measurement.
{"formula": "Cr2O3", "space_group": "R-3c", "property": "permittivity and refractive index", "units": {}, "notes": ["A static permittivity can change greatly with temperature where a phonon is soft.", "The starting structure is a measured one from the Crystallography Open Database, with 10 atoms in the primitive cell.", "The ground states with a U are in r²SCAN+U (U = 1 eV on Cr) and PBE+U (U = 2.8 eV on Cr).", "Each ground state has the lowest of a few collinear magnetic orders, which needn't be the real crystal's.", "A method without structure_from relaxed the crystal itself. Its time sums all of its runs on this crystal, with any search of magnetic orders. A method with structure_from starts from that ground state, whose runs its time leaves out, and so does one with relaxed_again_from, which then relaxes the crystal by its own method. Runs on elements and free atoms, which many crystals share, are mostly left out too. Machines differ, so like runs' times can differ severalfold. K-points are counted before symmetry."], "measured": [{"quantity": "static permittivity", "value": 12.83, "conditions": "a mean over directions", "source": "quoted by Petousis et al., Scientific Data, 2017"}, {"quantity": "electronic permittivity along c", "value": 5.97, "conditions": "along c, by spectroscopy", "source": "quoted by Wang et al., Surface Science, 2012"}, {"quantity": "electronic permittivity in the basal plane", "value": 5.73, "conditions": "in the basal plane, by spectroscopy", "source": "quoted by Wang et al., Surface Science, 2012"}], "calculated": {"the local density approximation": [{"method": "LDA", "program": "our DFT code", "structure_from": "LDA", "calculation": "the dielectric response", "magnetic_order_of_its_ground_state": "antiferromagnetic", "caution": "Some of these results are doubtful; see the notes after them.", "values": {"static permittivity": 20.3, "electronic permittivity along c": 16.6, "electronic permittivity in the basal plane": 15.9}, "details": {"static permittivity": "a mean over directions, with 19.3 along a and 22.4 along c of the calculated R-3c cell"}, "minus_measured": {"static permittivity": 7.5, "electronic permittivity along c": 10.6, "electronic permittivity in the basal plane": 10.2}, "vCPU_hours": 0.96, "longest_run": "Our DFT code, LDA DFPT Γ-point phonons, permittivity and Born charges with their ground state (10 atoms, 320 k-points, 384-point k-mesh for the field's response in a reduced basis, spin-polarised): 3.6 min on 16 vCPUs (AMD EPYC)", "notes_on_the_results": {"notes": ["In LDA, whose gaps are usually too narrow, the least direct gap is only 0.90 eV, so the index and the figures that follow from it may be too large."]}}], "GGAs": [{"method": "BLYP", "program": "our DFT code", "structure_from": "BLYP", "calculation": "the dielectric response", "magnetic_order_of_its_ground_state": "antiferromagnetic", "values": {"static permittivity": 15.5, "electronic permittivity along c": 9.85, "electronic permittivity in the basal plane": 9.22}, "details": {"static permittivity": "a mean over directions, with 14.5 along a and 17.5 along c of the calculated R-3c cell"}, "minus_measured": {"static permittivity": 2.7, "electronic permittivity along c": 3.88, "electronic permittivity in the basal plane": 3.49}, "vCPU_hours": 0.68, "longest_run": "Our DFT code, BLYP DFPT Γ-point phonons, permittivity and Born charges with their ground state (10 atoms, 196 k-points, 256-point k-mesh for the field's response in a reduced basis, spin-polarised): 2.6 min on 16 vCPUs (Intel Xeon)"}, {"method": "PBE", "program": "our DFT code", "structure_from": "PBE", "calculation": "the dielectric response", "magnetic_order_of_its_ground_state": "antiferromagnetic", "values": {"static permittivity": 15.3, "electronic permittivity along c": 10.4, "electronic permittivity in the basal plane": 9.63}, "details": {"static permittivity": "a mean over directions, with 14.3 along a and 17.2 along c of the calculated R-3c cell"}, "minus_measured": {"static permittivity": 2.5, "electronic permittivity along c": 4.4, "electronic permittivity in the basal plane": 3.9}, "vCPU_hours": 0.73, "longest_run": "Our DFT code, PBE DFPT Γ-point phonons, permittivity and Born charges with their ground state (10 atoms, 196 k-points, 256-point k-mesh for the field's response in a reduced basis, spin-polarised): 2.7 min on 16 vCPUs (Intel Xeon)"}, {"method": "PBEsol", "program": "our DFT code", "structure_from": "PBEsol", "calculation": "the dielectric response", "magnetic_order_of_its_ground_state": "antiferromagnetic", "caution": "Some of these results are doubtful; see the notes after them.", "values": {"static permittivity": 16.3, "electronic permittivity along c": 12.2, "electronic permittivity in the basal plane": 11.3}, "details": {"static permittivity": "a mean over directions, with 15.3 along a and 18.3 along c of the calculated R-3c cell"}, "minus_measured": {"static permittivity": 3.5, "electronic permittivity along c": 6.2, "electronic permittivity in the basal plane": 5.6}, "vCPU_hours": 0.74, "longest_run": "Our DFT code, PBEsol DFPT Γ-point phonons, permittivity and Born charges with their ground state (10 atoms, 245 k-points, 384-point k-mesh for the field's response in a reduced basis, spin-polarised): 2.8 min on 16 vCPUs (Intel Xeon)", "notes_on_the_results": {"notes": ["In PBEsol, whose gaps are usually too narrow, the least direct gap is only 1.43 eV, so the index and the figures that follow from it may be too large."]}}, {"method": "PBEsol, on the structure from r²SCAN+U", "program": "our DFT code", "structure_from": "r²SCAN+U", "calculation": "the electrons' response", "magnetic_order_of_its_ground_state": "antiferromagnetic", "values": {"electronic permittivity along c": 11.0, "electronic permittivity in the basal plane": 10.4}, "minus_measured": {"electronic permittivity along c": 5.0, "electronic permittivity in the basal plane": 4.7}, "vCPU_hours": 0.3, "longest_run": "Our DFT code, PBEsol DFPT permittivity and Born charges with their ground state (10 atoms, 98 k-points, 128-point k-mesh for the field's response in a reduced basis, spin-polarised): 4.4 min on 4 vCPUs (Intel Xeon)"}, {"method": "revPBE", "program": "our DFT code", "structure_from": "revPBE", "calculation": "the dielectric response", "magnetic_order_of_its_ground_state": "antiferromagnetic", "values": {"static permittivity": 15.1, "electronic permittivity along c": 9.86, "electronic permittivity in the basal plane": 9.13}, "details": {"static permittivity": "a mean over directions, with 14.1 along a and 17.1 along c of the calculated R-3c cell"}, "minus_measured": {"static permittivity": 2.3, "electronic permittivity along c": 3.89, "electronic permittivity in the basal plane": 3.4}, "vCPU_hours": 2.0, "longest_run": "Our DFT code, revPBE DFPT Γ-point phonons, permittivity and Born charges with their ground state (10 atoms, 196 k-points, 256-point k-mesh for the field's response in a reduced basis, spin-polarised): 7.4 min on 16 vCPUs (Intel Xeon)"}, {"method": "RPBE", "program": "our DFT code", "structure_from": "RPBE", "calculation": "the dielectric response", "magnetic_order_of_its_ground_state": "antiferromagnetic", "values": {"static permittivity": 15.1, "electronic permittivity along c": 9.7, "electronic permittivity in the basal plane": 8.98}, "details": {"static permittivity": "a mean over directions, with 14 along a and 17.1 along c of the calculated R-3c cell"}, "minus_measured": {"static permittivity": 2.3, "electronic permittivity along c": 3.73, "electronic permittivity in the basal plane": 3.25}, "vCPU_hours": 0.8, "longest_run": "Our DFT code, RPBE DFPT Γ-point phonons, permittivity and Born charges with their ground state (10 atoms, 196 k-points, 256-point k-mesh for the field's response in a reduced basis, spin-polarised): 3.0 min on 16 vCPUs (Intel Xeon)"}], "GGAs with dispersion forces": [{"method": "PBE+D3", "program": "our DFT code", "structure_from": "PBE+D3", "calculation": "the dielectric response", "magnetic_order_of_its_ground_state": "antiferromagnetic", "values": {"static permittivity": 15.2, "electronic permittivity along c": 10.6, "electronic permittivity in the basal plane": 9.81}, "details": {"static permittivity": "a mean over directions, with 14.2 along a and 17.1 along c of the calculated R-3c cell"}, "minus_measured": {"static permittivity": 2.4, "electronic permittivity along c": 4.6, "electronic permittivity in the basal plane": 4.08}, "vCPU_hours": 0.6, "longest_run": "Our DFT code, PBE+D3 DFPT Γ-point phonons, permittivity and Born charges with their ground state (10 atoms, 196 k-points, 256-point k-mesh for the field's response in a reduced basis, spin-polarised): 2.2 min on 16 vCPUs (Intel Xeon)"}, {"method": "revPBE+D3", "program": "our DFT code", "structure_from": "revPBE+D3", "calculation": "the dielectric response", "magnetic_order_of_its_ground_state": "antiferromagnetic", "values": {"static permittivity": 14.8, "electronic permittivity along c": 10.2, "electronic permittivity in the basal plane": 9.42}, "details": {"static permittivity": "a mean over directions, with 13.9 along a and 16.6 along c of the calculated R-3c cell"}, "minus_measured": {"static permittivity": 2.0, "electronic permittivity along c": 4.2, "electronic permittivity in the basal plane": 3.69}, "vCPU_hours": 0.61, "longest_run": "Our DFT code, revPBE+D3 DFPT Γ-point phonons, permittivity and Born charges with their ground state (10 atoms, 196 k-points, 256-point k-mesh for the field's response in a reduced basis, spin-polarised): 2.3 min on 16 vCPUs (Intel Xeon)"}], "meta-GGAs": [{"method": "r²SCAN+D3, with HSE06's ε∞", "program": "our DFT code", "structure_from": "r²SCAN+D3", "calculation": "the dielectric response", "magnetic_order_of_its_ground_state": "antiferromagnetic", "values": {"static permittivity": 10.2}, "details": {"static permittivity": "a mean over directions, with 9.6 along a and 11.4 along c of the calculated R-3c cell"}, "minus_measured": {"static permittivity": -2.6}, "vCPU_hours": 2.9, "longest_run": "Our DFT code, r²SCAN+D3 finite-difference Γ-point phonons with their ground state (10 atoms, 196 k-points, spin-polarised): 4.2 min on 16 vCPUs (Intel Xeon)", "time_is_shared_with": ["HSE06, on the structure from r²SCAN+D3"]}, {"method": "r²SCAN+D4, with HSE06's ε∞", "program": "our DFT code", "structure_from": "r²SCAN+D4", "calculation": "the dielectric response", "magnetic_order_of_its_ground_state": "antiferromagnetic", "values": {"static permittivity": 10.2}, "details": {"static permittivity": "a mean over directions, with 9.6 along a and 11.4 along c of the calculated R-3c cell"}, "minus_measured": {"static permittivity": -2.6}, "vCPU_hours": 2.9, "longest_run": "Our DFT code, HSE06 DFPT permittivity and Born charges with their ground state (10 atoms, 4×4×4 k-mesh, spin-polarised): 6.0 min on 16 vCPUs (AMD EPYC)", "time_is_shared_with": ["HSE06, on the structure from r²SCAN+D4"]}, {"method": "r²SCAN+rVV10, with HSE06's ε∞", "program": "our DFT code", "structure_from": "r²SCAN+rVV10", "calculation": "the dielectric response", "magnetic_order_of_its_ground_state": "antiferromagnetic", "values": {"static permittivity": 10.1}, "details": {"static permittivity": "a mean over directions, with 9.55 along a and 11.3 along c of the calculated R-3c cell"}, "minus_measured": {"static permittivity": -2.7}, "vCPU_hours": 5.1, "longest_run": "Our DFT code, r²SCAN+rVV10 finite-difference Γ-point phonons with their ground state (10 atoms, 196 k-points, spin-polarised): 12 min on 16 vCPUs (Intel Xeon)", "time_is_shared_with": ["HSE06, on the structure from r²SCAN+rVV10"]}, {"method": "r²SCAN, with HSE06's ε∞", "program": "our DFT code", "structure_from": "r²SCAN", "calculation": "the dielectric response", "magnetic_order_of_its_ground_state": "antiferromagnetic", "values": {"static permittivity": 10.3}, "details": {"static permittivity": "a mean over directions, with 9.69 along a and 11.5 along c of the calculated R-3c cell"}, "minus_measured": {"static permittivity": -2.5}, "vCPU_hours": 3.6, "longest_run": "Our DFT code, r²SCAN finite-difference Γ-point phonons with their ground state (10 atoms, 196 k-points, spin-polarised): 5.8 min on 16 vCPUs (Intel Xeon)", "time_is_shared_with": ["HSE06, on the structure from r²SCAN"]}], "functionals with a Hubbard U": [{"method": "PBE+U", "program": "our DFT code", "structure_from": "PBE+U", "calculation": "the dielectric response", "magnetic_order_of_its_ground_state": "antiferromagnetic", "values": {"static permittivity": 11.5, "electronic permittivity along c": 6.68, "electronic permittivity in the basal plane": 6.34}, "details": {"static permittivity": "a mean over directions, with 10.8 along a and 12.8 along c of the calculated R-3c cell"}, "minus_measured": {"static permittivity": -1.3, "electronic permittivity along c": 0.71, "electronic permittivity in the basal plane": 0.61}, "vCPU_hours": 1.2, "longest_run": "Our DFT code, PBE+U DFPT Γ-point phonons, permittivity and Born charges with their ground state (10 atoms, 162 k-points, spin-polarised): 4.6 min on 16 vCPUs (Intel Xeon)"}, {"method": "PBEsol+U, on the crystal relaxed again in that", "program": "VASP 6.6.1", "relaxed_again_from": "r²SCAN+U", "calculation": "the dielectric response", "magnetic_order_of_its_ground_state": "antiferromagnetic", "notes": ["VASP calculated the response to a field by perturbation theory, and the vibrations at Γ from displacements in PBEsol+U, for the crystal as our DFT code relaxed it, in its magnetic order."], "values": {"static permittivity": 10.8, "electronic permittivity along c": 6.63, "electronic permittivity in the basal plane": 6.35}, "details": {"static permittivity": "a mean over directions, with 10.3 along a and 11.9 along c of the calculated R-3c cell"}, "minus_measured": {"static permittivity": -2.0, "electronic permittivity along c": 0.66, "electronic permittivity in the basal plane": 0.62}}, {"method": "PBEsol+U, on the crystal relaxed again in that, with a U of 2.8 eV on Cr", "program": "our DFT code", "relaxed_again_from": "r²SCAN+U", "calculation": "the dielectric response", "magnetic_order_of_its_ground_state": "antiferromagnetic", "values": {"static permittivity": 11.2, "electronic permittivity along c": 6.91, "electronic permittivity in the basal plane": 6.55}, "details": {"static permittivity": "a mean over directions, with 10.6 along a and 12.4 along c of the calculated R-3c cell"}, "minus_measured": {"static permittivity": -1.6, "electronic permittivity along c": 0.94, "electronic permittivity in the basal plane": 0.82}, "vCPU_hours": 2.4, "longest_run": "Our DFT code, PBEsol+U DFPT Γ-point phonons, permittivity and Born charges with their ground state (10 atoms, 196 k-points, spin-polarised): 8.1 min on 16 vCPUs (Intel Xeon)"}, {"method": "r²SCAN+U with independent particles and r²SCAN+U's gap", "program": "our DFT code", "structure_from": "r²SCAN+U", "calculation": "an absorption spectrum", "magnetic_order_of_its_ground_state": "antiferromagnetic", "qualified_as": {"electronic permittivity": "a mean over directions"}, "values": {"electronic permittivity": 5.98}, "vCPU_hours": 0.61, "longest_run": "Our DFT code, r²SCAN+U single point with independent-particle optics (10 atoms, 432 k-points, 45 empty bands, spin-polarised): 8.2 min on 4 vCPUs (Intel Xeon)"}, {"method": "r²SCAN+U, with HSE06's ε∞", "program": "our DFT code", "structure_from": "r²SCAN+U", "calculation": "the dielectric response", "magnetic_order_of_its_ground_state": "antiferromagnetic", "values": {"static permittivity": 10.1}, "details": {"static permittivity": "a mean over directions, with 9.57 along a and 11.3 along c of the calculated R-3c cell"}, "minus_measured": {"static permittivity": -2.7}, "vCPU_hours": 1.0, "longest_run": "Our DFT code, r²SCAN+U finite-difference Γ-point phonons with their ground state (10 atoms, 98 k-points, spin-polarised): 80 s on 16 vCPUs (Intel Xeon)", "time_is_shared_with": ["HSE06, on the structure from r²SCAN+U"]}, {"method": "r²SCAN+U, with HSE06's ε∞", "program": "VASP 6.6.1", "structure_from": "r²SCAN+U", "calculation": "the dielectric response", "magnetic_order_of_its_ground_state": "antiferromagnetic", "qualified_as": {"static permittivity": "with our DFT code's ε∞"}, "notes": ["The repeat took the electronic permittivity from our DFT code, so it doesn't test that."], "values": {"static permittivity": 10.1}, "details": {"static permittivity": "a mean over directions, with 9.52 along a and 11.1 along c of the calculated R-3c cell"}, "minus_measured": {"static permittivity": -2.7}}], "hybrid functionals": [{"method": "B3LYP", "program": "our DFT code", "structure_from": "B3LYP", "calculation": "the dielectric response", "magnetic_order_of_its_ground_state": "antiferromagnetic", "values": {"static permittivity": 11.1, "electronic permittivity along c": 5.6, "electronic permittivity in the basal plane": 5.41}, "details": {"static permittivity": "a mean over directions, with 10.5 along a and 12.4 along c of the calculated R-3c cell"}, "minus_measured": {"static permittivity": -1.7, "electronic permittivity along c": -0.37, "electronic permittivity in the basal plane": -0.32}, "vCPU_hours": 6.1, "longest_run": "Our DFT code, B3LYP DFPT Γ-point phonons with their ground state (10 atoms, 50 k-points, spin-polarised): 21 min on 16 vCPUs (Intel Xeon)"}, {"method": "HSE06", "program": "our DFT code", "structure_from": "HSE06", "calculation": "the dielectric response", "magnetic_order_of_its_ground_state": "antiferromagnetic", "values": {"static permittivity": 10.3, "electronic permittivity along c": 5.38, "electronic permittivity in the basal plane": 5.19}, "details": {"static permittivity": "a mean over directions, with 9.71 along a and 11.4 along c of the calculated R-3c cell"}, "minus_measured": {"static permittivity": -2.5, "electronic permittivity along c": -0.59, "electronic permittivity in the basal plane": -0.54}, "vCPU_hours": 3.8, "longest_run": "Our DFT code, HSE06 DFPT Γ-point phonons with their ground state (10 atoms, 50 k-points, spin-polarised): 7.1 min on 16 vCPUs (Intel Xeon)"}, {"method": "HSE06+D3", "program": "our DFT code", "structure_from": "HSE06+D3", "calculation": "the dielectric response", "magnetic_order_of_its_ground_state": "antiferromagnetic", "values": {"static permittivity": 10.0, "electronic permittivity along c": 5.39, "electronic permittivity in the basal plane": 5.2}, "details": {"static permittivity": "a mean over directions, with 9.5 along a and 11.1 along c of the calculated R-3c cell"}, "minus_measured": {"static permittivity": -2.8, "electronic permittivity along c": -0.58, "electronic permittivity in the basal plane": -0.53}, "vCPU_hours": 2.8, "longest_run": "Our DFT code, HSE06+D3 DFPT Γ-point phonons with their ground state (10 atoms, 50 k-points, spin-polarised): 7.1 min on 16 vCPUs (AMD EPYC)"}, {"method": "HSE06, on the structure from r²SCAN", "program": "our DFT code", "structure_from": "r²SCAN", "calculation": "the dielectric response", "magnetic_order_of_its_ground_state": "antiferromagnetic", "values": {"electronic permittivity along c": 5.4, "electronic permittivity in the basal plane": 5.2}, "minus_measured": {"electronic permittivity along c": -0.57, "electronic permittivity in the basal plane": -0.53}, "vCPU_hours": 1.1, "longest_run": "Our DFT code, HSE06 DFPT permittivity and Born charges with their ground state (10 atoms, 4×4×4 k-mesh, spin-polarised): 3.0 min on 16 vCPUs (AMD EPYC)", "time_is_shared_with": ["r²SCAN, with HSE06's ε∞"]}, {"method": "HSE06, on the structure from r²SCAN+D3", "program": "our DFT code", "structure_from": "r²SCAN+D3", "calculation": "the dielectric response", "magnetic_order_of_its_ground_state": "antiferromagnetic", "values": {"electronic permittivity along c": 5.41, "electronic permittivity in the basal plane": 5.2}, "minus_measured": {"electronic permittivity along c": -0.56, "electronic permittivity in the basal plane": -0.53}, "vCPU_hours": 1.0, "longest_run": "Our DFT code, HSE06 DFPT permittivity and Born charges with their ground state (10 atoms, 4×4×4 k-mesh, spin-polarised): 3.4 min on 16 vCPUs (Intel Xeon)", "time_is_shared_with": ["r²SCAN+D3, with HSE06's ε∞"]}, {"method": "HSE06, on the structure from r²SCAN+D4", "program": "our DFT code", "structure_from": "r²SCAN+D4", "calculation": "the dielectric response", "magnetic_order_of_its_ground_state": "antiferromagnetic", "values": {"electronic permittivity along c": 5.41, "electronic permittivity in the basal plane": 5.2}, "minus_measured": {"electronic permittivity along c": -0.56, "electronic permittivity in the basal plane": -0.53}, "vCPU_hours": 1.7, "longest_run": "Our DFT code, HSE06 DFPT permittivity and Born charges with their ground state (10 atoms, 4×4×4 k-mesh, spin-polarised): 6.0 min on 16 vCPUs (AMD EPYC)", "time_is_shared_with": ["r²SCAN+D4, with HSE06's ε∞"]}, {"method": "HSE06, on the structure from r²SCAN+rVV10", "program": "our DFT code", "structure_from": "r²SCAN+rVV10", "calculation": "the dielectric response", "magnetic_order_of_its_ground_state": "antiferromagnetic", "values": {"electronic permittivity along c": 5.41, "electronic permittivity in the basal plane": 5.2}, "minus_measured": {"electronic permittivity along c": -0.56, "electronic permittivity in the basal plane": -0.53}, "vCPU_hours": 0.9, "longest_run": "Our DFT code, HSE06 DFPT permittivity and Born charges with their ground state (10 atoms, 4×4×4 k-mesh, spin-polarised): 2.1 min on 16 vCPUs (AMD EPYC)", "time_is_shared_with": ["r²SCAN+rVV10, with HSE06's ε∞"]}, {"method": "HSE06, on the structure from r²SCAN+U", "program": "our DFT code", "structure_from": "r²SCAN+U", "calculation": "the dielectric response", "magnetic_order_of_its_ground_state": "antiferromagnetic", "values": {"electronic permittivity along c": 5.36, "electronic permittivity in the basal plane": 5.16}, "minus_measured": {"electronic permittivity along c": -0.61, "electronic permittivity in the basal plane": -0.57}, "vCPU_hours": 0.39, "longest_run": "Our DFT code, HSE06 DFPT permittivity and Born charges with their ground state (10 atoms, 3×3×3 k-mesh, spin-polarised): 73 s on 16 vCPUs (Intel Xeon)", "time_is_shared_with": ["r²SCAN+U, with HSE06's ε∞"]}, {"method": "HSEsol", "program": "our DFT code", "structure_from": "HSEsol", "calculation": "the dielectric response", "magnetic_order_of_its_ground_state": "antiferromagnetic", "values": {"static permittivity": 10.0, "electronic permittivity along c": 5.5, "electronic permittivity in the basal plane": 5.3}, "details": {"static permittivity": "a mean over directions, with 9.51 along a and 11.1 along c of the calculated R-3c cell"}, "minus_measured": {"static permittivity": -2.8, "electronic permittivity along c": -0.47, "electronic permittivity in the basal plane": -0.43}, "vCPU_hours": 6.8, "longest_run": "Our DFT code, HSEsol DFPT Γ-point phonons with their ground state (10 atoms, 50 k-points, spin-polarised): 20 min on 16 vCPUs (Intel Xeon)"}, {"method": "PBE0", "program": "our DFT code", "structure_from": "PBE0", "calculation": "the dielectric response", "magnetic_order_of_its_ground_state": "antiferromagnetic", "values": {"static permittivity": 10.2, "electronic permittivity along c": 5.33, "electronic permittivity in the basal plane": 5.15}, "details": {"static permittivity": "a mean over directions, with 9.68 along a and 11.3 along c of the calculated R-3c cell"}, "minus_measured": {"static permittivity": -2.6, "electronic permittivity along c": -0.64, "electronic permittivity in the basal plane": -0.58}, "vCPU_hours": 3.8, "longest_run": "Our DFT code, PBE0 DFPT Γ-point phonons with their ground state (10 atoms, 50 k-points, spin-polarised): 7.3 min on 16 vCPUs (Intel Xeon)"}, {"method": "r²SCAN+U with independent particles and HSE06's gap", "program": "our DFT code", "structure_from": "r²SCAN+U", "calculation": "an absorption spectrum", "magnetic_order_of_its_ground_state": "antiferromagnetic", "qualified_as": {"electronic permittivity": "a mean over directions"}, "values": {"electronic permittivity": 5.11}, "vCPU_hours": 0.63, "longest_run": "Our DFT code, r²SCAN+U single point with independent-particle optics (10 atoms, 432 k-points, 45 empty bands, spin-polarised): 6.5 min on 4 vCPUs (Intel Xeon)"}], "GW and the Bethe–Salpeter equation": [{"method": "r²SCAN+U with independent particles and G₀W₀'s gap", "program": "Our DFT code; VASP 6.6.1", "structure_from": "r²SCAN+U", "calculation": "an absorption spectrum", "magnetic_order_of_its_ground_state": "antiferromagnetic", "qualified_as": {"electronic permittivity": "a mean over directions"}, "values": {"electronic permittivity": 5.7}}]}, "without_a_value": [{"methods": ["the dielectric response, on r²SCANh in our DFT code"], "why": "It ran, and gave no value of this that we count. Its report says: A magnet's response isn't set up here in r²SCANh."}, {"methods": ["the dielectric response, on r²SCAN0 in our DFT code"], "why": "It ran, and gave no value of this that we count. Its report says: A magnet's response isn't set up here in r²SCAN0."}, {"methods": ["the electrons' response (functional: r2scan)"], "why": "Our set-up doesn't run it: The response to a field isn't set up here in r²SCAN for a magnet."}]}